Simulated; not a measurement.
{"formula": "PdTe2", "space_group": "P-3m1", "property": "Sommerfeld coefficient", "units": {"Sommerfeld coefficient": "mJ/(mol K²)"}, "notes": ["A measured coefficient includes the enhancement of the electrons' mass by phonons and by spin fluctuations.", "The measured volume is a single paper's, mostly at room temperature, and other papers' can differ from it by 1 or 2%.", "A value from a ground state's bands leaves out spin–orbit coupling.", "The starting structure is a measured one from the Crystallography Open Database, with 3 atoms in the primitive cell.", "A method without structure_from relaxed the crystal itself. Its time sums all of its runs on this crystal, with any search of magnetic orders. A method with structure_from starts from that ground state, whose runs its time leaves out, and so does one with relaxed_again_from, which then relaxes the crystal by its own method. Runs on elements and free atoms, which many crystals share, are mostly left out too. Machines differ, so like runs' times can differ severalfold. K-points are counted before symmetry."], "measured": [{"quantity": "Sommerfeld coefficient", "value": 6.01, "conditions": "from 0.4 to 3 K, from the normal state's heat capacity, on a single crystal", "source": "Amit and Singh, arXiv:1801.03288, 2018"}], "calculated": {"the local density approximation": [{"method": "LDA's bands alone, averaged over about 0.1 eV", "program": "our DFT code", "values": {"Sommerfeld coefficient": 3.33}, "minus_measured": {"Sommerfeld coefficient": -2.68}, "volume_above_measured_percent": -2.2, "vCPU_hours": 0.084, "longest_run": "Our DFT code, LDA single point (3 atoms, 525 k-points, spin-polarised, light settings): 10 s on 4 vCPUs (Intel Xeon)"}], "GGAs": [{"method": "AM05's bands alone, averaged over about 0.1 eV", "program": "VASP 6.6.1", "values": {"Sommerfeld coefficient": 3.48}, "minus_measured": {"Sommerfeld coefficient": -2.53}, "volume_above_measured_percent": 0.0}, {"method": "BLYP's bands alone, averaged over about 0.1 eV", "program": "our DFT code", "values": {"Sommerfeld coefficient": 3.52}, "minus_measured": {"Sommerfeld coefficient": -2.49}, "volume_above_measured_percent": 18.6, "vCPU_hours": 0.18, "longest_run": "Our DFT code, BLYP single point with band energies (3 atoms, 700 k-points, bands at 304 k-points): 21 s on 4 vCPUs (Intel Xeon)"}, {"method": "PBE's bands alone, averaged over about 0.1 eV", "program": "VASP 6.6.1", "values": {"Sommerfeld coefficient": 3.53}, "minus_measured": {"Sommerfeld coefficient": -2.48}, "volume_above_measured_percent": 5.7}, {"method": "PBE's bands alone, averaged over about 0.1 eV", "program": "our DFT code", "values": {"Sommerfeld coefficient": 3.55}, "minus_measured": {"Sommerfeld coefficient": -2.46}, "volume_above_measured_percent": 5.9, "vCPU_hours": 0.18, "longest_run": "Our DFT code, PBE single point (6 atoms, 288 k-points, spin-polarised, light settings): 22 s on 4 vCPUs (Intel Xeon)"}, {"method": "PBEsol's bands alone, averaged over about 0.1 eV", "program": "our DFT code", "values": {"Sommerfeld coefficient": 3.4}, "minus_measured": {"Sommerfeld coefficient": -2.61}, "volume_above_measured_percent": 0.0, "vCPU_hours": 0.078, "longest_run": "Our DFT code, PBEsol relaxation (3 atoms, 486 k-points, 7 steps): 17 s on 4 vCPUs (Intel Xeon)"}, {"method": "PBEsol's bands alone, averaged over about 0.1 eV", "program": "VASP 6.6.1", "values": {"Sommerfeld coefficient": 3.49}, "minus_measured": {"Sommerfeld coefficient": -2.52}, "volume_above_measured_percent": -0.1}, {"method": "revPBE's bands alone, averaged over about 0.1 eV", "program": "our DFT code", "values": {"Sommerfeld coefficient": 3.51}, "minus_measured": {"Sommerfeld coefficient": -2.5}, "volume_above_measured_percent": 8.6, "vCPU_hours": 0.2, "longest_run": "Our DFT code, revPBE single point (6 atoms, 288 k-points, spin-polarised, light settings): 29 s on 4 vCPUs (Intel Xeon)"}, {"method": "RPBE's bands alone, averaged over about 0.1 eV", "program": "our DFT code", "values": {"Sommerfeld coefficient": 3.49}, "minus_measured": {"Sommerfeld coefficient": -2.52}, "volume_above_measured_percent": 9.8, "vCPU_hours": 0.13, "longest_run": "Our DFT code, RPBE single point with band energies (3 atoms, 800 k-points, bands at 330 k-points): 17 s on 4 vCPUs (Intel Xeon)"}], "GGAs with dispersion forces": [{"method": "BEEF-vdW's bands alone, averaged over about 0.1 eV", "program": "VASP 6.6.1", "values": {"Sommerfeld coefficient": 3.6}, "minus_measured": {"Sommerfeld coefficient": -2.41}, "volume_above_measured_percent": 9.5}, {"method": "optB86b-vdW's bands alone, averaged over about 0.1 eV", "program": "VASP 6.6.1", "values": {"Sommerfeld coefficient": 3.56}, "minus_measured": {"Sommerfeld coefficient": -2.45}, "volume_above_measured_percent": 3.1}, {"method": "optB88-vdW's bands alone, averaged over about 0.1 eV", "program": "VASP 6.6.1", "values": {"Sommerfeld coefficient": 3.62}, "minus_measured": {"Sommerfeld coefficient": -2.39}, "volume_above_measured_percent": 6.3}, {"method": "PBE+D3's bands alone, averaged over about 0.1 eV", "program": "our DFT code", "values": {"Sommerfeld coefficient": 3.48}, "minus_measured": {"Sommerfeld coefficient": -2.53}, "volume_above_measured_percent": -0.2, "vCPU_hours": 0.12, "longest_run": "Our DFT code, PBE+D3 relaxation (3 atoms, 486 k-points, 7 steps): 19 s on 4 vCPUs (Intel Xeon)"}, {"method": "rev-vdW-DF2's bands alone, averaged over about 0.1 eV", "program": "VASP 6.6.1", "values": {"Sommerfeld coefficient": 3.56}, "minus_measured": {"Sommerfeld coefficient": -2.45}, "volume_above_measured_percent": 3.4}, {"method": "revPBE+D3's bands alone, averaged over about 0.1 eV", "program": "our DFT code", "values": {"Sommerfeld coefficient": 3.29}, "minus_measured": {"Sommerfeld coefficient": -2.72}, "volume_above_measured_percent": -2.9, "vCPU_hours": 0.08, "longest_run": "Our DFT code, revPBE+D3 single point (3 atoms, 525 k-points, spin-polarised, light settings): 10 s on 4 vCPUs (Intel Xeon)"}, {"method": "rVV10's bands alone, averaged over about 0.1 eV", "program": "VASP 6.6.1", "values": {"Sommerfeld coefficient": 3.69}, "minus_measured": {"Sommerfeld coefficient": -2.32}, "volume_above_measured_percent": 9.8}, {"method": "vdW-DF-cx's bands alone, averaged over about 0.1 eV", "program": "VASP 6.6.1", "values": {"Sommerfeld coefficient": 3.56}, "minus_measured": {"Sommerfeld coefficient": -2.45}, "volume_above_measured_percent": 1.0}, {"method": "vdW-DF2's bands alone, averaged over about 0.1 eV", "program": "VASP 6.6.1", "values": {"Sommerfeld coefficient": 3.85}, "minus_measured": {"Sommerfeld coefficient": -2.16}, "volume_above_measured_percent": 21.2}, {"method": "vdW-DF3-opt2's bands alone, averaged over about 0.1 eV", "program": "VASP 6.6.1", "values": {"Sommerfeld coefficient": 3.56}, "minus_measured": {"Sommerfeld coefficient": -2.45}, "volume_above_measured_percent": 2.9}], "meta-GGAs": [{"method": "LAK's bands alone, averaged over about 0.1 eV", "program": "VASP 6.6.1", "values": {"Sommerfeld coefficient": 3.22}, "minus_measured": {"Sommerfeld coefficient": -2.79}, "volume_above_measured_percent": 15.3}, {"method": "MS2's bands alone, averaged over about 0.1 eV", "program": "VASP 6.6.1", "values": {"Sommerfeld coefficient": 3.39}, "minus_measured": {"Sommerfeld coefficient": -2.62}, "volume_above_measured_percent": -0.7}, {"method": "OFR2's bands alone, averaged over about 0.1 eV", "program": "VASP 6.6.1", "values": {"Sommerfeld coefficient": 3.47}, "minus_measured": {"Sommerfeld coefficient": -2.54}, "volume_above_measured_percent": 1.1}, {"method": "revTPSS's bands alone, averaged over about 0.1 eV", "program": "VASP 6.6.1", "values": {"Sommerfeld coefficient": 3.36}, "minus_measured": {"Sommerfeld coefficient": -2.65}, "volume_above_measured_percent": 1.6}, {"method": "r²SCAN's bands alone, averaged over about 0.1 eV", "program": "our DFT code", "values": {"Sommerfeld coefficient": 3.34}, "minus_measured": {"Sommerfeld coefficient": -2.67}, "volume_above_measured_percent": 4.8, "vCPU_hours": 0.29, "longest_run": "Our DFT code, r²SCAN relaxation (3 atoms, 3,328 k-points, 4 steps): 27 s on 16 vCPUs (Intel Xeon)"}, {"method": "r²SCAN's bands alone, averaged over about 0.1 eV", "program": "VASP 6.6.1", "values": {"Sommerfeld coefficient": 3.32}, "minus_measured": {"Sommerfeld coefficient": -2.69}, "volume_above_measured_percent": 4.7}, {"method": "r²SCAN's bands alone, averaged over about 0.1 eV", "program": "ABINIT 10.8.3", "values": {"Sommerfeld coefficient": 3.45}, "minus_measured": {"Sommerfeld coefficient": -2.56}, "volume_above_measured_percent": 4.9}, {"method": "r²SCAN+D3's bands alone, averaged over about 0.1 eV", "program": "our DFT code", "values": {"Sommerfeld coefficient": 3.35}, "minus_measured": {"Sommerfeld coefficient": -2.66}, "volume_above_measured_percent": 1.7, "vCPU_hours": 0.15, "longest_run": "Our DFT code, r²SCAN+D3 relaxation (3 atoms, 3,757 k-points, 5 steps): 15 s on 16 vCPUs (Intel Xeon)"}, {"method": "r²SCAN+D4's bands alone, averaged over about 0.1 eV", "program": "our DFT code", "values": {"Sommerfeld coefficient": 3.35}, "minus_measured": {"Sommerfeld coefficient": -2.66}, "volume_above_measured_percent": 2.8, "vCPU_hours": 0.17, "longest_run": "Our DFT code, r²SCAN+D4 relaxation (3 atoms, 486 k-points, 5 steps): 18 s on 4 vCPUs (Intel Xeon)"}, {"method": "r²SCAN+rVV10's bands alone, averaged over about 0.1 eV", "program": "our DFT code", "values": {"Sommerfeld coefficient": 3.34}, "minus_measured": {"Sommerfeld coefficient": -2.67}, "volume_above_measured_percent": 2.3, "vCPU_hours": 0.23, "longest_run": "Our DFT code, r²SCAN+rVV10 relaxation (3 atoms, 3,328 k-points, 5 steps): 14 s on 16 vCPUs (AMD EPYC)"}, {"method": "r²SCAN-L's bands alone, averaged over about 0.1 eV", "program": "VASP 6.6.1", "values": {"Sommerfeld coefficient": 3.47}, "minus_measured": {"Sommerfeld coefficient": -2.54}, "volume_above_measured_percent": 7.1}, {"method": "SCAN's bands alone, averaged over about 0.1 eV", "program": "VASP 6.6.1", "values": {"Sommerfeld coefficient": 3.35}, "minus_measured": {"Sommerfeld coefficient": -2.66}, "volume_above_measured_percent": 0.0}], "DMFT and its relatives": [{"method": "PBEsol+DMFT at 600 K with a fixed double counting, paramagnetic", "program": "w2dynamics 1.1.5; Quantum ESPRESSO 7.5; TRIQS 4.0.2", "structure_from": "r²SCAN+rVV10", "calculation": "DFT+DMFT", "is_fitted_to_such_measurements": true, "notes": ["Peaks that lie over 1 eV away are rough, and may merge.", "Hund's coupling, the double counting and the use of a U on anions were chosen here to suit measured gaps, masses and heat capacities, perhaps including this crystal's."], "values": {"Sommerfeld coefficient": 3.39}, "minus_measured": {"Sommerfeld coefficient": -2.62}, "notes_on_the_results": {"notes": ["A lasting moment is the square root of the spin's correlation over an imaginary time of ħ/2kT."]}}, {"method": "r²SCAN+DMFT at 600 K with a fixed double counting, paramagnetic", "program": "w2dynamics 1.1.5; Quantum ESPRESSO 7.5; TRIQS 4.0.2", "structure_from": "r²SCAN+rVV10", "calculation": "DFT+DMFT", "is_fitted_to_such_measurements": true, "notes": ["Peaks that lie over 1 eV away are rough, and may merge.", "Hund's coupling, the double counting and the use of a U on anions were chosen here to suit measured gaps, masses and heat capacities, perhaps including this crystal's."], "values": {"Sommerfeld coefficient": 3.17}, "minus_measured": {"Sommerfeld coefficient": -2.84}, "notes_on_the_results": {"notes": ["A lasting moment is the square root of the spin's correlation over an imaginary time of ħ/2kT."]}}]}, "without_a_value": [{"methods": ["DMFT on the frontier bands, using Quantum ESPRESSO 7.5 only for DFT steps"], "why": "It gave no result. In r²SCAN without spin, other bands cross Pd's d bands or pass the Fermi level beside them, and this tool doesn't disentangle bands, so neither some of the d orbitals nor all five can be treated alone. Its states at the Fermi level are mostly of two d orbitals. Bands from beneath, with little of Pd's d character, cross or mix with their bands in 63% of the zone, about 0.8 eV below the Fermi level. Bands from above, with little of Pd's d character, cross or mix with their bands in 42% of the zone, near the Fermi level. "}]}